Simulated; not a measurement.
{"formula": "Pd(IO3)2", "space_group": "Pbca", "property": "cell", "units": {"volume": "Å³ per atom", "a": "Å", "b": "Å", "c": "Å"}, "notes": ["The measured volume is a single paper's, mostly at room temperature, and other papers' can differ from it by 1 or 2%.", "A calculated cell leaves out zero-point and thermal expansion, unless its method names them.", "The starting structure is a measured one from the Crystallography Open Database, with 36 atoms in the primitive cell.", "A method without structure_from relaxed the crystal itself. Its time sums all of its runs on this crystal, with any search of magnetic orders. A method with structure_from starts from that ground state, whose runs its time leaves out, and so does one with relaxed_again_from, which then relaxes the crystal by its own method. Runs on elements and free atoms, which many crystals share, are mostly left out too. Machines differ, so like runs' times can differ severalfold. K-points are counted before symmetry."], "caution": "Some of these results are doubtful; see the notes after them.", "measured": [{"quantity": "volume", "value": 14.76, "conditions": "at an unlisted temperature", "source": "Sun et al., Inorganic Chemistry, 2010; COD 4316838"}, {"quantity": "a", "value": 5.839, "conditions": "at an unlisted temperature", "source": "Sun et al., Inorganic Chemistry, 2010; COD 4316838"}, {"quantity": "b", "value": 6.037, "conditions": "at an unlisted temperature", "source": "Sun et al., Inorganic Chemistry, 2010; COD 4316838"}, {"quantity": "c", "value": 15.071, "conditions": "at an unlisted temperature", "source": "Sun et al., Inorganic Chemistry, 2010; COD 4316838"}], "calculated": {"the local density approximation": [{"method": "LDA", "program": "our DFT code", "values": {"volume": 13.33, "a": 5.547, "b": 5.789, "c": 14.951}, "minus_measured": {"volume": -1.43, "a": -0.292, "b": -0.248, "c": -0.12}, "volume_above_measured_percent": -9.6, "vCPU_hours": 0.56, "longest_run": "Our DFT code, LDA relaxation (36 atoms, 18 k-points, 11 steps): 60 s on 16 vCPUs (AMD EPYC)"}], "GGAs": [{"method": "AM05", "program": "VASP 6.6.1", "values": {"volume": 16.41, "a": 6.394, "b": 6.452, "c": 14.321}, "minus_measured": {"volume": 1.65, "a": 0.555, "b": 0.415, "c": -0.75}, "volume_above_measured_percent": 11.2}, {"method": "BLYP", "program": "our DFT code", "caution": "Some of these results are doubtful; see the notes after them.", "values": {"volume": 19.37, "a": 6.736, "b": 7.044, "c": 14.698}, "minus_measured": {"volume": 4.61, "a": 0.897, "b": 1.007, "c": -0.373}, "volume_above_measured_percent": 31.3, "vCPU_hours": 0.66, "longest_run": "Our DFT code, BLYP single point (36 atoms, 18 k-points, spin-polarised): 47 s on 4 vCPUs (AMD EPYC)", "notes_on_the_results": {"notes": ["Its relaxation moved far from the starting structure, so its bonding may differ from the real crystal's."]}}, {"method": "PBE", "program": "VASP 6.6.1", "values": {"volume": 17.53, "a": 6.536, "b": 6.661, "c": 14.494}, "minus_measured": {"volume": 2.77, "a": 0.697, "b": 0.624, "c": -0.577}, "volume_above_measured_percent": 18.8}, {"method": "PBE", "program": "our DFT code", "values": {"volume": 17.47, "a": 6.52, "b": 6.644, "c": 14.518}, "minus_measured": {"volume": 2.71, "a": 0.681, "b": 0.607, "c": -0.553}, "volume_above_measured_percent": 18.4, "vCPU_hours": 0.54, "longest_run": "Our DFT code, PBE relaxation (36 atoms, 18 k-points, 13 steps): 46 s on 16 vCPUs (AMD EPYC)"}, {"method": "PBEsol", "program": "our DFT code", "values": {"volume": 14.38, "a": 5.691, "b": 6.002, "c": 15.159}, "minus_measured": {"volume": -0.38, "a": -0.148, "b": -0.035, "c": 0.088}, "volume_above_measured_percent": -2.5, "vCPU_hours": 0.34, "longest_run": "Our DFT code, PBEsol single point (36 atoms, 18 k-points, spin-polarised): 46 s on 4 vCPUs (AMD EPYC)"}, {"method": "PBEsol", "program": "VASP 6.6.1", "values": {"volume": 14.41, "a": 5.696, "b": 6.009, "c": 15.157}, "minus_measured": {"volume": -0.35, "a": -0.143, "b": -0.028, "c": 0.086}, "volume_above_measured_percent": -2.4}, {"method": "revPBE", "program": "our DFT code", "caution": "Some of these results are doubtful; see the notes after them.", "values": {"volume": 20.74, "a": 6.887, "b": 7.14, "c": 15.182}, "minus_measured": {"volume": 5.98, "a": 1.048, "b": 1.103, "c": 0.111}, "volume_above_measured_percent": 40.5, "vCPU_hours": 0.44, "longest_run": "Our DFT code, revPBE single point (36 atoms, 18 k-points, spin-polarised): 47 s on 4 vCPUs (AMD EPYC)", "notes_on_the_results": {"notes": ["Its relaxation moved far from the starting structure, so its bonding may differ from the real crystal's."]}}, {"method": "RPBE", "program": "our DFT code", "caution": "Some of these results are doubtful; see the notes after them.", "values": {"volume": 21.29, "a": 6.93, "b": 7.248, "c": 15.259}, "minus_measured": {"volume": 6.53, "a": 1.091, "b": 1.211, "c": 0.188}, "volume_above_measured_percent": 44.3, "vCPU_hours": 0.51, "longest_run": "Our DFT code, RPBE single point (36 atoms, 18 k-points, spin-polarised): 48 s on 4 vCPUs (AMD EPYC)", "notes_on_the_results": {"notes": ["Its relaxation moved far from the starting structure, so its bonding may differ from the real crystal's."]}}], "GGAs with dispersion forces": [{"method": "BEEF-vdW", "program": "VASP 6.6.1", "values": {"volume": 17.69, "a": 6.47, "b": 6.636, "c": 14.837}, "minus_measured": {"volume": 2.93, "a": 0.631, "b": 0.599, "c": -0.234}, "volume_above_measured_percent": 19.9}, {"method": "optB86b-vdW", "program": "VASP 6.6.1", "values": {"volume": 14.49, "a": 5.767, "b": 5.977, "c": 15.136}, "minus_measured": {"volume": -0.27, "a": -0.072, "b": -0.06, "c": 0.065}, "volume_above_measured_percent": -1.8}, {"method": "optB88-vdW", "program": "VASP 6.6.1", "values": {"volume": 14.74, "a": 5.792, "b": 6.028, "c": 15.202}, "minus_measured": {"volume": -0.02, "a": -0.047, "b": -0.009, "c": 0.131}, "volume_above_measured_percent": -0.1}, {"method": "PBE+D3", "program": "our DFT code", "values": {"volume": 14.84, "a": 5.78, "b": 6.066, "c": 15.239}, "minus_measured": {"volume": 0.08, "a": -0.059, "b": 0.029, "c": 0.168}, "volume_above_measured_percent": 0.6, "vCPU_hours": 0.4, "longest_run": "Our DFT code, PBE+D3 single point (36 atoms, 18 k-points, spin-polarised): 63 s on 4 vCPUs (Intel Xeon)"}, {"method": "rev-vdW-DF2", "program": "VASP 6.6.1", "values": {"volume": 14.58, "a": 5.771, "b": 6.003, "c": 15.154}, "minus_measured": {"volume": -0.18, "a": -0.068, "b": -0.034, "c": 0.083}, "volume_above_measured_percent": -1.2}, {"method": "revPBE+D3", "program": "our DFT code", "values": {"volume": 14.83, "a": 5.812, "b": 6.037, "c": 15.217}, "minus_measured": {"volume": 0.07, "a": -0.027, "b": 0.0, "c": 0.146}, "volume_above_measured_percent": 0.5, "vCPU_hours": 0.64, "longest_run": "Our DFT code, revPBE+D3 relaxation (36 atoms, 18 k-points, 11 steps): 67 s on 16 vCPUs (AMD EPYC)"}, {"method": "rVV10", "program": "VASP 6.6.1", "values": {"volume": 14.91, "a": 5.788, "b": 6.053, "c": 15.325}, "minus_measured": {"volume": 0.15, "a": -0.051, "b": 0.016, "c": 0.254}, "volume_above_measured_percent": 1.1}, {"method": "vdW-DF-cx", "program": "VASP 6.6.1", "values": {"volume": 14.23, "a": 5.73, "b": 5.924, "c": 15.093}, "minus_measured": {"volume": -0.53, "a": -0.109, "b": -0.113, "c": 0.022}, "volume_above_measured_percent": -3.6}, {"method": "vdW-DF2", "program": "VASP 6.6.1", "values": {"volume": 16.41, "a": 5.987, "b": 6.341, "c": 15.561}, "minus_measured": {"volume": 1.65, "a": 0.148, "b": 0.304, "c": 0.49}, "volume_above_measured_percent": 11.2}, {"method": "vdW-DF3-opt2", "program": "VASP 6.6.1", "values": {"volume": 14.36, "a": 5.738, "b": 5.958, "c": 15.123}, "minus_measured": {"volume": -0.4, "a": -0.101, "b": -0.079, "c": 0.052}, "volume_above_measured_percent": -2.7}], "meta-GGAs": [{"method": "LAK", "program": "VASP 6.6.1", "values": {"volume": 15.69, "a": 6.032, "b": 6.228, "c": 15.034}, "minus_measured": {"volume": 0.93, "a": 0.193, "b": 0.191, "c": -0.037}, "volume_above_measured_percent": 6.3}, {"method": "MS2", "program": "VASP 6.6.1", "values": {"volume": 15.67, "a": 6.367, "b": 6.267, "c": 14.135}, "minus_measured": {"volume": 0.91, "a": 0.528, "b": 0.23, "c": -0.936}, "volume_above_measured_percent": 6.2}, {"method": "revTPSS", "program": "VASP 6.6.1", "values": {"volume": 15.19, "a": 5.979, "b": 6.095, "c": 15.011}, "minus_measured": {"volume": 0.43, "a": 0.14, "b": 0.058, "c": -0.06}, "volume_above_measured_percent": 3.0}, {"method": "r²SCAN", "program": "our DFT code", "values": {"volume": 15.21, "a": 6.016, "b": 6.127, "c": 14.851}, "minus_measured": {"volume": 0.45, "a": 0.177, "b": 0.09, "c": -0.22}, "volume_above_measured_percent": 3.0, "vCPU_hours": 0.65, "longest_run": "Our DFT code, r²SCAN single point (36 atoms, 18 k-points, spin-polarised): 2.1 min on 4 vCPUs (Intel Xeon)"}, {"method": "r²SCAN", "program": "VASP 6.6.1", "values": {"volume": 15.24, "a": 6.052, "b": 6.135, "c": 14.772}, "minus_measured": {"volume": 0.48, "a": 0.213, "b": 0.098, "c": -0.299}, "volume_above_measured_percent": 3.3}, {"method": "r²SCAN+D3", "program": "our DFT code", "values": {"volume": 14.64, "a": 5.889, "b": 6.005, "c": 14.904}, "minus_measured": {"volume": -0.12, "a": 0.05, "b": -0.032, "c": -0.167}, "volume_above_measured_percent": -0.8, "vCPU_hours": 0.58, "longest_run": "Our DFT code, r²SCAN+D3 single point (36 atoms, 18 k-points, spin-polarised): 54 s on 4 vCPUs (AMD EPYC)"}, {"method": "r²SCAN+D4", "program": "our DFT code", "values": {"volume": 14.66, "a": 5.886, "b": 6.007, "c": 14.921}, "minus_measured": {"volume": -0.1, "a": 0.047, "b": -0.03, "c": -0.15}, "volume_above_measured_percent": -0.7, "vCPU_hours": 0.38, "longest_run": "Our DFT code, r²SCAN+D4 single point (36 atoms, 18 k-points, spin-polarised): 80 s on 4 vCPUs (Intel Xeon)"}, {"method": "r²SCAN+rVV10", "program": "our DFT code", "values": {"volume": 14.4, "a": 5.858, "b": 5.947, "c": 14.876}, "minus_measured": {"volume": -0.36, "a": 0.019, "b": -0.09, "c": -0.195}, "volume_above_measured_percent": -2.4, "vCPU_hours": 0.66, "longest_run": "Our DFT code, r²SCAN+rVV10 single point (36 atoms, 12 k-points): 48 s on 4 vCPUs (Intel Xeon)"}, {"method": "SCAN", "program": "VASP 6.6.1", "values": {"volume": 14.89, "a": 5.926, "b": 6.067, "c": 14.906}, "minus_measured": {"volume": 0.13, "a": 0.087, "b": 0.03, "c": -0.165}, "volume_above_measured_percent": 0.9}], "hybrid functionals": [{"method": "B3LYP", "program": "our DFT code", "caution": "Some of these results are doubtful; see the notes after them.", "values": {"volume": 17.85, "a": 6.536, "b": 6.771, "c": 14.525}, "minus_measured": {"volume": 3.09, "a": 0.697, "b": 0.734, "c": -0.546}, "volume_above_measured_percent": 21.0, "vCPU_hours": 3.4, "longest_run": "Our DFT code, B3LYP relaxation (36 atoms, 12 k-points, 11 steps): 8.3 min on 16 vCPUs (AMD EPYC)"}, {"method": "HSE06", "program": "our DFT code", "values": {"volume": 16.33, "a": 6.245, "b": 6.398, "c": 14.717}, "minus_measured": {"volume": 1.57, "a": 0.406, "b": 0.361, "c": -0.354}, "volume_above_measured_percent": 10.7, "vCPU_hours": 1.9, "longest_run": "Our DFT code, r²SCAN single point (36 atoms, 18 k-points, spin-polarised): 2.1 min on 4 vCPUs (Intel Xeon)"}, {"method": "HSE06", "program": "VASP 6.6.1", "values": {"volume": 16.36, "a": 6.231, "b": 6.407, "c": 14.753}, "minus_measured": {"volume": 1.6, "a": 0.392, "b": 0.37, "c": -0.318}, "volume_above_measured_percent": 10.9}, {"method": "HSE06+D3", "program": "our DFT code", "values": {"volume": 14.37, "a": 5.75, "b": 5.978, "c": 15.048}, "minus_measured": {"volume": -0.39, "a": -0.089, "b": -0.059, "c": -0.023}, "volume_above_measured_percent": -2.6, "vCPU_hours": 2.4, "longest_run": "Our DFT code, HSE06+D3 relaxation (36 atoms, 12 k-points, 9 steps): 4.4 min on 16 vCPUs (AMD EPYC)"}, {"method": "HSEsol", "program": "our DFT code", "values": {"volume": 14.43, "a": 5.753, "b": 6.015, "c": 15.017}, "minus_measured": {"volume": -0.33, "a": -0.086, "b": -0.022, "c": -0.054}, "volume_above_measured_percent": -2.2, "vCPU_hours": 8.7, "longest_run": "Our DFT code, HSEsol relaxation (36 atoms, 12 k-points, 11 steps): 22 min on 16 vCPUs (AMD EPYC)"}, {"method": "PBE0", "program": "our DFT code", "values": {"volume": 16.2, "a": 6.208, "b": 6.367, "c": 14.755}, "minus_measured": {"volume": 1.44, "a": 0.369, "b": 0.33, "c": -0.316}, "volume_above_measured_percent": 9.8, "vCPU_hours": 2.6, "longest_run": "Our DFT code, PBE0 relaxation (36 atoms, 12 k-points, 11 steps): 6.0 min on 16 vCPUs (AMD EPYC)"}, {"method": "r²SCAN0", "program": "our DFT code", "values": {"volume": 14.98, "a": 5.964, "b": 6.095, "c": 14.834}, "minus_measured": {"volume": 0.22, "a": 0.125, "b": 0.058, "c": -0.237}, "volume_above_measured_percent": 1.5, "vCPU_hours": 2.1, "longest_run": "Our DFT code, r²SCAN0 relaxation (36 atoms, 12 k-points, 8 steps): 2.3 min on 16 vCPUs (AMD EPYC)"}, {"method": "r²SCANh", "program": "our DFT code", "values": {"volume": 15.13, "a": 6.002, "b": 6.118, "c": 14.834}, "minus_measured": {"volume": 0.37, "a": 0.163, "b": 0.081, "c": -0.237}, "volume_above_measured_percent": 2.5, "vCPU_hours": 2.3, "longest_run": "Our DFT code, r²SCANh relaxation (36 atoms, 12 k-points, 8 steps): 2.6 min on 16 vCPUs (AMD EPYC)"}]}, "without_a_value": [{"methods": ["r²SCAN in ABINIT"]}, {"methods": ["r²SCAN-L in VASP"], "why": "Our set-up doesn't run it."}, {"methods": ["OFR2 in VASP"], "why": "Our set-up doesn't run it."}], "notes_on_the_results": {"notes_on_several_methods": [{"methods": ["BLYP", "revPBE", "RPBE", "B3LYP"], "note": "Its layers, chains or molecules are all but unbound in this functional, so its volume probably depends on where the relaxation stopped."}]}}